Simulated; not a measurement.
{"formula": "Li2Pt3B", "space_group": "P4_332", "property": "Sommerfeld coefficient", "units": {"Sommerfeld coefficient": "mJ/(mol K²)"}, "notes": ["A measured coefficient includes the enhancement of the electrons' mass by phonons and by spin fluctuations.", "The measured volume is a single paper's, mostly at room temperature, and other papers' can differ from it by 1 or 2%.", "A value from a ground state's bands leaves out spin–orbit coupling.", "Where a quantity has two measured values, the differences are from the first that is of the same thing as the calculation.", "The starting structure is a measured one from the Crystallography Open Database, with 24 atoms in the primitive cell.", "A method without structure_from relaxed the crystal itself. Its time sums all of its runs on this crystal, with any search of magnetic orders. A method with structure_from starts from that ground state, whose runs its time leaves out, and so does one with relaxed_again_from, which then relaxes the crystal by its own method. Runs on elements and free atoms, which many crystals share, are mostly left out too. Machines differ, so like runs' times can differ severalfold. K-points are counted before symmetry."], "measured": [{"quantity": "Sommerfeld coefficient", "value": 7, "conditions": "from the specific heat", "source": "quoted by Smidman et al., arXiv:1609.05953, 2016"}, {"quantity": "Sommerfeld coefficient", "value": 9.6, "conditions": "from the heat capacity", "source": "Takeya et al., Materials Science Forum, 2007"}], "calculated": {"the local density approximation": [{"method": "LDA's bands alone, averaged over about 0.1 eV", "program": "our DFT code", "values": {"Sommerfeld coefficient": 5.21}, "minus_measured": {"Sommerfeld coefficient": -1.79}, "volume_above_measured_percent": -2.3, "vCPU_hours": 0.16, "longest_run": "Our DFT code, LDA single point (24 atoms, 108 k-points, spin-polarised, light settings): 26 s on 4 vCPUs (Intel Xeon)"}], "GGAs": [{"method": "AM05's bands alone, averaged over about 0.1 eV", "program": "VASP 6.6.1", "values": {"Sommerfeld coefficient": 5.47}, "minus_measured": {"Sommerfeld coefficient": -1.53}, "volume_above_measured_percent": -0.3}, {"method": "BLYP's bands alone, averaged over about 0.1 eV", "program": "our DFT code", "values": {"Sommerfeld coefficient": 4.23}, "minus_measured": {"Sommerfeld coefficient": -2.77}, "volume_above_measured_percent": 8.5, "vCPU_hours": 0.23, "longest_run": "Our DFT code, BLYP single point (24 atoms, 32 k-points, spin-polarised): 22 s on 4 vCPUs (Intel Xeon)"}, {"method": "PBE's bands alone, averaged over about 0.1 eV", "program": "our DFT code", "values": {"Sommerfeld coefficient": 5.23}, "minus_measured": {"Sommerfeld coefficient": -1.77}, "volume_above_measured_percent": 3.4, "vCPU_hours": 0.43, "longest_run": "Our DFT code, PBE single point with band energies (24 atoms, 128 k-points, bands at 48 k-points): 60 s on 16 vCPUs (Intel Xeon)"}, {"method": "PBEsol's bands alone, averaged over about 0.1 eV", "program": "our DFT code", "values": {"Sommerfeld coefficient": 5.34}, "minus_measured": {"Sommerfeld coefficient": -1.66}, "volume_above_measured_percent": 0.0, "vCPU_hours": 0.24, "longest_run": "Our DFT code, PBEsol single point (24 atoms, 108 k-points, spin-polarised, light settings): 37 s on 4 vCPUs (Intel Xeon)"}, {"method": "revPBE's bands alone, averaged over about 0.1 eV", "program": "our DFT code", "values": {"Sommerfeld coefficient": 5.17}, "minus_measured": {"Sommerfeld coefficient": -1.83}, "volume_above_measured_percent": 5.1, "vCPU_hours": 0.19, "longest_run": "Our DFT code, revPBE single point (24 atoms, 32 k-points, spin-polarised): 23 s on 4 vCPUs (Intel Xeon)"}, {"method": "RPBE's bands alone, averaged over about 0.1 eV", "program": "our DFT code", "values": {"Sommerfeld coefficient": 5.16}, "minus_measured": {"Sommerfeld coefficient": -1.84}, "volume_above_measured_percent": 5.6, "vCPU_hours": 0.16, "longest_run": "Our DFT code, RPBE single point (24 atoms, 7×7×7 k-mesh): 16 s on 4 vCPUs (AMD EPYC)"}], "GGAs with dispersion forces": [{"method": "BEEF-vdW's bands alone, averaged over about 0.1 eV", "program": "VASP 6.6.1", "values": {"Sommerfeld coefficient": 5.3}, "minus_measured": {"Sommerfeld coefficient": -1.7}, "volume_above_measured_percent": 5.3}, {"method": "optB86b-vdW's bands alone, averaged over about 0.1 eV", "program": "VASP 6.6.1", "values": {"Sommerfeld coefficient": 5.03}, "minus_measured": {"Sommerfeld coefficient": -1.97}, "volume_above_measured_percent": 2.2}, {"method": "optB88-vdW's bands alone, averaged over about 0.1 eV", "program": "VASP 6.6.1", "values": {"Sommerfeld coefficient": 4.62}, "minus_measured": {"Sommerfeld coefficient": -2.38}, "volume_above_measured_percent": 3.9}, {"method": "PBE+D3's bands alone, averaged over about 0.1 eV", "program": "our DFT code", "values": {"Sommerfeld coefficient": 5.29}, "minus_measured": {"Sommerfeld coefficient": -1.71}, "volume_above_measured_percent": -0.4, "vCPU_hours": 0.24, "longest_run": "Our DFT code, PBE+D3 single point (24 atoms, 500 k-points): 20 s on 4 vCPUs (AMD EPYC)"}, {"method": "rev-vdW-DF2's bands alone, averaged over about 0.1 eV", "program": "VASP 6.6.1", "values": {"Sommerfeld coefficient": 5.07}, "minus_measured": {"Sommerfeld coefficient": -1.93}, "volume_above_measured_percent": 2.3}, {"method": "revPBE+D3's bands alone, averaged over about 0.1 eV", "program": "our DFT code", "values": {"Sommerfeld coefficient": 5.27}, "minus_measured": {"Sommerfeld coefficient": -1.73}, "volume_above_measured_percent": -2.4, "vCPU_hours": 0.2, "longest_run": "Our DFT code, revPBE+D3 single point (24 atoms, 500 k-points): 23 s on 4 vCPUs (AMD EPYC)"}, {"method": "rVV10's bands alone, averaged over about 0.1 eV", "program": "VASP 6.6.1", "values": {"Sommerfeld coefficient": 5.35}, "minus_measured": {"Sommerfeld coefficient": -1.65}, "volume_above_measured_percent": 6.3}, {"method": "vdW-DF-cx's bands alone, averaged over about 0.1 eV", "program": "VASP 6.6.1", "values": {"Sommerfeld coefficient": 5.09}, "minus_measured": {"Sommerfeld coefficient": -1.91}, "volume_above_measured_percent": 1.3}, {"method": "vdW-DF2's bands alone, averaged over about 0.1 eV", "program": "VASP 6.6.1", "values": {"Sommerfeld coefficient": 4.17}, "minus_measured": {"Sommerfeld coefficient": -2.83}, "volume_above_measured_percent": 12.1}, {"method": "vdW-DF3-opt2's bands alone, averaged over about 0.1 eV", "program": "VASP 6.6.1", "values": {"Sommerfeld coefficient": 5.1}, "minus_measured": {"Sommerfeld coefficient": -1.9}, "volume_above_measured_percent": 1.9}], "meta-GGAs": [{"method": "LAK's bands alone, averaged over about 0.1 eV", "program": "VASP 6.6.1", "values": {"Sommerfeld coefficient": 3.97}, "minus_measured": {"Sommerfeld coefficient": -3.03}, "volume_above_measured_percent": 5.1}, {"method": "MS2's bands alone, averaged over about 0.1 eV", "program": "VASP 6.6.1", "values": {"Sommerfeld coefficient": 5.58}, "minus_measured": {"Sommerfeld coefficient": -1.42}, "volume_above_measured_percent": -0.5}, {"method": "r²SCAN's bands alone, averaged over about 0.1 eV", "program": "our DFT code", "values": {"Sommerfeld coefficient": 4.22}, "minus_measured": {"Sommerfeld coefficient": -2.78}, "volume_above_measured_percent": 1.5, "vCPU_hours": 0.33, "longest_run": "Our DFT code, r²SCAN single point (24 atoms, 108 k-points, spin-polarised, light settings): 30 s on 4 vCPUs (AMD EPYC)"}, {"method": "r²SCAN's bands alone, averaged over about 0.1 eV", "program": "VASP 6.6.1", "values": {"Sommerfeld coefficient": 4.37}, "minus_measured": {"Sommerfeld coefficient": -2.63}, "volume_above_measured_percent": 1.5}, {"method": "r²SCAN+D3's bands alone, averaged over about 0.1 eV", "program": "our DFT code", "values": {"Sommerfeld coefficient": 4.32}, "minus_measured": {"Sommerfeld coefficient": -2.68}, "volume_above_measured_percent": -0.2, "vCPU_hours": 0.33, "longest_run": "Our DFT code, r²SCAN+D3 single point (24 atoms, 108 k-points, spin-polarised, light settings): 44 s on 4 vCPUs (Intel Xeon)"}, {"method": "r²SCAN+D4's bands alone, averaged over about 0.1 eV", "program": "our DFT code", "values": {"Sommerfeld coefficient": 4.27}, "minus_measured": {"Sommerfeld coefficient": -2.73}, "volume_above_measured_percent": 0.6, "vCPU_hours": 0.36, "longest_run": "Our DFT code, r²SCAN+D4 single point with band energies (24 atoms, 128 k-points, bands at 48 k-points): 28 s on 16 vCPUs (AMD EPYC)"}, {"method": "r²SCAN+rVV10's bands alone, averaged over about 0.1 eV", "program": "our DFT code", "values": {"Sommerfeld coefficient": 4.36}, "minus_measured": {"Sommerfeld coefficient": -2.64}, "volume_above_measured_percent": 0.5, "vCPU_hours": 0.35, "longest_run": "Our DFT code, r²SCAN+rVV10 single point (24 atoms, 32 k-points, spin-polarised): 35 s on 4 vCPUs (Intel Xeon)"}, {"method": "SCAN's bands alone, averaged over about 0.1 eV", "program": "VASP 6.6.1", "values": {"Sommerfeld coefficient": 4.56}, "minus_measured": {"Sommerfeld coefficient": -2.44}, "volume_above_measured_percent": -0.9}]}, "without_a_value": [{"methods": ["revTPSS in VASP"], "why": "Our set-up doesn't run it."}, {"methods": ["OFR2 in VASP"], "why": "Our set-up doesn't run it."}]}